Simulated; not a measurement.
{"formula": "RbAuI3", "space_group": "C2/m", "property": "cell", "units": {"volume": "Å³ per atom", "a": "Å", "b": "Å", "c": "Å", "β": "degrees"}, "notes": ["The measured volume is a single paper's, mostly at room temperature, and other papers' can differ from it by 1 or 2%.", "A calculated cell leaves out zero-point and thermal expansion, unless its method names them.", "The starting structure is a measured one from the Crystallography Open Database, with 10 atoms in the primitive cell.", "The measured cell has been carried to the calculated one's setting, which needn't be its paper's.", "A method without structure_from relaxed the crystal itself. Its time sums all of its runs on this crystal, with any search of magnetic orders. A method with structure_from starts from that ground state, whose runs its time leaves out, and so does one with relaxed_again_from, which then relaxes the crystal by its own method. Runs on elements and free atoms, which many crystals share, are mostly left out too. Machines differ, so like runs' times can differ severalfold. K-points are counted before symmetry."], "caution": "Some of these results are doubtful; see the notes after them.", "measured": [{"quantity": "volume", "value": 40.84, "conditions": "at 295 K", "source": "Matsushita et al., Acta Crystallographica E, 2005; COD 2206809"}, {"quantity": "a", "value": 13.594, "conditions": "at 295 K", "source": "Matsushita et al., Acta Crystallographica E, 2005; COD 2206809"}, {"quantity": "b", "value": 7.932, "conditions": "at 295 K", "source": "Matsushita et al., Acta Crystallographica E, 2005; COD 2206809"}, {"quantity": "c", "value": 8.725, "conditions": "at 295 K", "source": "Matsushita et al., Acta Crystallographica E, 2005; COD 2206809"}, {"quantity": "β", "value": 119.74, "conditions": "at 295 K", "source": "Matsushita et al., Acta Crystallographica E, 2005; COD 2206809"}], "calculated": {"the local density approximation": [{"method": "LDA", "program": "our DFT code", "values": {"volume": 36.49, "a": 12.954, "b": 7.742, "c": 8.28, "β": 118.49}, "minus_measured": {"volume": -4.35, "a": -0.64, "b": -0.19, "c": -0.445, "β": -1.25}, "volume_above_measured_percent": -10.7, "vCPU_hours": 0.3, "longest_run": "Our DFT code, LDA relaxation (10 atoms, 48 k-points, 8 steps): 43 s on 4 vCPUs (Intel Xeon)"}], "GGAs": [{"method": "AM05", "program": "VASP 6.6.1", "values": {"volume": 42.51, "a": 13.519, "b": 8.008, "c": 8.76, "β": 116.31}, "minus_measured": {"volume": 1.67, "a": -0.075, "b": 0.076, "c": 0.035, "β": -3.43}, "volume_above_measured_percent": 4.1}, {"method": "BLYP", "program": "our DFT code", "caution": "Some of these results are doubtful; see the notes after them.", "values": {"volume": 53.18, "a": 13.529, "b": 8.426, "c": 9.935, "β": 110.08}, "minus_measured": {"volume": 12.34, "a": -0.065, "b": 0.494, "c": 1.21, "β": -9.66}, "volume_above_measured_percent": 30.2, "vCPU_hours": 0.3, "longest_run": "Our DFT code, BLYP relaxation (10 atoms, 48 k-points, 11 steps): 69 s on 4 vCPUs (Intel Xeon)"}, {"method": "PBE", "program": "VASP 6.6.1", "values": {"volume": 44.57, "a": 13.524, "b": 8.078, "c": 9.052, "β": 115.66}, "minus_measured": {"volume": 3.73, "a": -0.07, "b": 0.146, "c": 0.327, "β": -4.08}, "volume_above_measured_percent": 9.1}, {"method": "PBE", "program": "our DFT code", "values": {"volume": 44.54, "a": 13.533, "b": 8.082, "c": 9.04, "β": 115.73}, "minus_measured": {"volume": 3.7, "a": -0.061, "b": 0.15, "c": 0.315, "β": -4.01}, "volume_above_measured_percent": 9.0, "vCPU_hours": 0.28, "longest_run": "Our DFT code, PBE relaxation (10 atoms, 48 k-points, 8 steps): 50 s on 4 vCPUs (Intel Xeon)"}, {"method": "PBEsol", "program": "our DFT code", "values": {"volume": 39.0, "a": 13.342, "b": 7.897, "c": 8.425, "β": 118.51}, "minus_measured": {"volume": -1.84, "a": -0.252, "b": -0.035, "c": -0.3, "β": -1.23}, "volume_above_measured_percent": -4.5, "vCPU_hours": 0.3, "longest_run": "Our DFT code, PBEsol relaxation (10 atoms, 48 k-points, 8 steps): 45 s on 4 vCPUs (Intel Xeon)"}, {"method": "PBEsol", "program": "VASP 6.6.1", "values": {"volume": 39.07, "a": 13.34, "b": 7.897, "c": 8.437, "β": 118.45}, "minus_measured": {"volume": -1.77, "a": -0.254, "b": -0.035, "c": -0.288, "β": -1.29}, "volume_above_measured_percent": -4.3}, {"method": "revPBE", "program": "our DFT code", "caution": "Some of these results are doubtful; see the notes after them.", "values": {"volume": 54.49, "a": 13.555, "b": 8.427, "c": 10.068, "β": 108.62}, "minus_measured": {"volume": 13.65, "a": -0.039, "b": 0.495, "c": 1.343, "β": -11.12}, "volume_above_measured_percent": 33.4, "vCPU_hours": 0.35, "longest_run": "Our DFT code, revPBE relaxation (10 atoms, 48 k-points, 13 steps): 97 s on 4 vCPUs (Intel Xeon)"}, {"method": "RPBE", "program": "our DFT code", "caution": "Some of these results are doubtful; see the notes after them.", "values": {"volume": 56.06, "a": 13.556, "b": 8.465, "c": 10.309, "β": 108.59}, "minus_measured": {"volume": 15.22, "a": -0.038, "b": 0.533, "c": 1.584, "β": -11.15}, "volume_above_measured_percent": 37.3, "vCPU_hours": 0.34, "longest_run": "Our DFT code, RPBE relaxation (10 atoms, 48 k-points, 14 steps): 94 s on 4 vCPUs (Intel Xeon)"}], "GGAs with dispersion forces": [{"method": "BEEF-vdW", "program": "VASP 6.6.1", "values": {"volume": 46.13, "a": 13.507, "b": 8.108, "c": 9.359, "β": 115.83}, "minus_measured": {"volume": 5.29, "a": -0.087, "b": 0.176, "c": 0.634, "β": -3.91}, "volume_above_measured_percent": 12.9}, {"method": "optB86b-vdW", "program": "VASP 6.6.1", "values": {"volume": 39.68, "a": 13.325, "b": 7.925, "c": 8.563, "β": 118.65}, "minus_measured": {"volume": -1.16, "a": -0.269, "b": -0.007, "c": -0.162, "β": -1.09}, "volume_above_measured_percent": -2.9}, {"method": "optB88-vdW", "program": "VASP 6.6.1", "values": {"volume": 40.53, "a": 13.279, "b": 7.936, "c": 8.723, "β": 118.13}, "minus_measured": {"volume": -0.31, "a": -0.315, "b": 0.004, "c": -0.002, "β": -1.61}, "volume_above_measured_percent": -0.8}, {"method": "PBE+D3", "program": "our DFT code", "values": {"volume": 39.56, "a": 13.405, "b": 7.925, "c": 8.522, "β": 119.09}, "minus_measured": {"volume": -1.28, "a": -0.189, "b": -0.007, "c": -0.203, "β": -0.65}, "volume_above_measured_percent": -3.2, "vCPU_hours": 0.31, "longest_run": "Our DFT code, PBE+D3 relaxation (10 atoms, 48 k-points, 7 steps): 43 s on 4 vCPUs (Intel Xeon)"}, {"method": "rev-vdW-DF2", "program": "VASP 6.6.1", "values": {"volume": 40.0, "a": 13.281, "b": 7.918, "c": 8.636, "β": 118.25}, "minus_measured": {"volume": -0.84, "a": -0.313, "b": -0.014, "c": -0.089, "β": -1.49}, "volume_above_measured_percent": -2.1}, {"method": "revPBE+D3", "program": "our DFT code", "values": {"volume": 39.51, "a": 13.64, "b": 7.977, "c": 8.437, "β": 120.59}, "minus_measured": {"volume": -1.33, "a": 0.046, "b": 0.045, "c": -0.288, "β": 0.85}, "volume_above_measured_percent": -3.3, "vCPU_hours": 0.35, "longest_run": "Our DFT code, revPBE+D3 relaxation (10 atoms, 48 k-points, 8 steps): 49 s on 4 vCPUs (Intel Xeon)"}, {"method": "rVV10", "program": "VASP 6.6.1", "values": {"volume": 40.87, "a": 13.252, "b": 7.966, "c": 8.77, "β": 118}, "minus_measured": {"volume": 0.03, "a": -0.342, "b": 0.034, "c": 0.045, "β": -1.74}, "volume_above_measured_percent": 0.1}, {"method": "vdW-DF-cx", "program": "VASP 6.6.1", "values": {"volume": 39.29, "a": 13.514, "b": 7.964, "c": 8.41, "β": 119.74}, "minus_measured": {"volume": -1.55, "a": -0.08, "b": 0.032, "c": -0.315, "β": 0.0}, "volume_above_measured_percent": -3.8}, {"method": "vdW-DF2", "program": "VASP 6.6.1", "values": {"volume": 45.77, "a": 13.369, "b": 8.142, "c": 9.379, "β": 116.27}, "minus_measured": {"volume": 4.93, "a": -0.225, "b": 0.21, "c": 0.654, "β": -3.47}, "volume_above_measured_percent": 12.1}, {"method": "vdW-DF3-opt2", "program": "VASP 6.6.1", "values": {"volume": 39.37, "a": 13.201, "b": 7.883, "c": 8.591, "β": 118.26}, "minus_measured": {"volume": -1.47, "a": -0.393, "b": -0.049, "c": -0.134, "β": -1.48}, "volume_above_measured_percent": -3.6}], "meta-GGAs": [{"method": "LAK", "program": "VASP 6.6.1", "values": {"volume": 44.0, "a": 13.156, "b": 7.985, "c": 9.337, "β": 116.22}, "minus_measured": {"volume": 3.16, "a": -0.438, "b": 0.053, "c": 0.612, "β": -3.52}, "volume_above_measured_percent": 7.7}, {"method": "MS2", "program": "VASP 6.6.1", "values": {"volume": 40.67, "a": 13.667, "b": 8.03, "c": 8.476, "β": 119.03}, "minus_measured": {"volume": -0.17, "a": 0.073, "b": 0.098, "c": -0.249, "β": -0.71}, "volume_above_measured_percent": -0.4}, {"method": "revTPSS", "program": "VASP 6.6.1", "values": {"volume": 41.85, "a": 13.59, "b": 7.98, "c": 8.734, "β": 117.91}, "minus_measured": {"volume": 1.01, "a": -0.004, "b": 0.048, "c": 0.009, "β": -1.83}, "volume_above_measured_percent": 2.5}, {"method": "r²SCAN", "program": "our DFT code", "values": {"volume": 42.15, "a": 13.516, "b": 7.999, "c": 8.834, "β": 118.03}, "minus_measured": {"volume": 1.31, "a": -0.078, "b": 0.067, "c": 0.109, "β": -1.71}, "volume_above_measured_percent": 3.2, "vCPU_hours": 0.38, "longest_run": "Our DFT code, r²SCAN single point with band energies (10 atoms, 60 k-points, bands at 17 k-points): 24 s on 4 vCPUs (Intel Xeon)"}, {"method": "r²SCAN", "program": "VASP 6.6.1", "values": {"volume": 42.29, "a": 13.487, "b": 7.99, "c": 8.88, "β": 117.89}, "minus_measured": {"volume": 1.45, "a": -0.107, "b": 0.058, "c": 0.155, "β": -1.85}, "volume_above_measured_percent": 3.5}, {"method": "r²SCAN", "program": "ABINIT 10.8.3", "values": {"volume": 42.1, "a": 13.585, "b": 8.033, "c": 8.757, "β": 118.23}, "minus_measured": {"volume": 1.26, "a": -0.009, "b": 0.101, "c": 0.032, "β": -1.51}, "volume_above_measured_percent": 3.1}, {"method": "r²SCAN+D3", "program": "our DFT code", "values": {"volume": 40.29, "a": 13.393, "b": 7.928, "c": 8.649, "β": 118.65}, "minus_measured": {"volume": -0.55, "a": -0.201, "b": -0.004, "c": -0.076, "β": -1.09}, "volume_above_measured_percent": -1.3, "vCPU_hours": 0.42, "longest_run": "Our DFT code, r²SCAN+D3 relaxation (10 atoms, 100 k-points, 5 steps): 36 s on 16 vCPUs (Intel Xeon)"}, {"method": "r²SCAN+D4", "program": "our DFT code", "values": {"volume": 40.82, "a": 13.421, "b": 7.948, "c": 8.703, "β": 118.43}, "minus_measured": {"volume": -0.02, "a": -0.173, "b": 0.016, "c": -0.022, "β": -1.31}, "volume_above_measured_percent": -0.1, "vCPU_hours": 0.43, "longest_run": "Our DFT code, r²SCAN+D4 relaxation (10 atoms, 96 k-points, 5 steps): 35 s on 16 vCPUs (Intel Xeon)"}, {"method": "r²SCAN+rVV10", "program": "our DFT code", "values": {"volume": 39.73, "a": 13.411, "b": 7.923, "c": 8.559, "β": 119.11}, "minus_measured": {"volume": -1.11, "a": -0.183, "b": -0.009, "c": -0.166, "β": -0.63}, "volume_above_measured_percent": -2.7, "vCPU_hours": 0.5, "longest_run": "Our DFT code, r²SCAN+rVV10 relaxation (10 atoms, 48 k-points, 9 steps): 25 s on 16 vCPUs (AMD EPYC)"}], "hybrid functionals": [{"method": "B3LYP", "program": "our DFT code", "caution": "Some of these results are doubtful; see the notes after them.", "values": {"volume": 50.47, "a": 13.473, "b": 8.202, "c": 9.901, "β": 112.71}, "minus_measured": {"volume": 9.63, "a": -0.121, "b": 0.27, "c": 1.176, "β": -7.03}, "volume_above_measured_percent": 23.6, "vCPU_hours": 1.7, "longest_run": "Our DFT code, B3LYP relaxation (10 atoms, 3×3×3 k-mesh, 8 steps): 2.0 min on 16 vCPUs (Intel Xeon)"}, {"method": "HSE06", "program": "our DFT code", "values": {"volume": 44.8, "a": 13.313, "b": 7.981, "c": 9.314, "β": 115.11}, "minus_measured": {"volume": 3.96, "a": -0.281, "b": 0.049, "c": 0.589, "β": -4.63}, "volume_above_measured_percent": 9.7, "vCPU_hours": 1.2, "longest_run": "Our DFT code, HSE06 relaxation (10 atoms, 3×3×3 k-mesh, 7 steps): 96 s on 16 vCPUs (Intel Xeon)"}, {"method": "HSE06+D3", "program": "our DFT code", "values": {"volume": 38.32, "a": 13.096, "b": 7.745, "c": 8.607, "β": 118.61}, "minus_measured": {"volume": -2.52, "a": -0.498, "b": -0.187, "c": -0.118, "β": -1.13}, "volume_above_measured_percent": -6.2, "vCPU_hours": 1.3, "longest_run": "Our DFT code, HSE06+D3 relaxation (10 atoms, 3×3×3 k-mesh, 8 steps): 2.6 min on 16 vCPUs (Intel Xeon)"}, {"method": "HSEsol", "program": "our DFT code", "values": {"volume": 40.32, "a": 13.219, "b": 7.843, "c": 8.751, "β": 117.26}, "minus_measured": {"volume": -0.52, "a": -0.375, "b": -0.089, "c": 0.026, "β": -2.48}, "volume_above_measured_percent": -1.3, "vCPU_hours": 3.9, "longest_run": "Our DFT code, HSEsol relaxation (10 atoms, 3×3×3 k-mesh, 8 steps): 9.9 min on 16 vCPUs (Intel Xeon)"}, {"method": "PBE0", "program": "our DFT code", "values": {"volume": 44.76, "a": 13.291, "b": 7.969, "c": 9.34, "β": 115.19}, "minus_measured": {"volume": 3.92, "a": -0.303, "b": 0.037, "c": 0.615, "β": -4.55}, "volume_above_measured_percent": 9.6, "vCPU_hours": 2.3, "longest_run": "Our DFT code, PBE0 relaxation (10 atoms, 3×3×3 k-mesh, 7 steps): 5.0 min on 16 vCPUs (Intel Xeon)"}, {"method": "r²SCAN0", "program": "our DFT code", "values": {"volume": 42.83, "a": 13.254, "b": 7.899, "c": 9.175, "β": 116.9}, "minus_measured": {"volume": 1.99, "a": -0.34, "b": -0.033, "c": 0.45, "β": -2.84}, "volume_above_measured_percent": 4.9, "vCPU_hours": 1.9, "longest_run": "Our DFT code, r²SCAN0 relaxation (10 atoms, 3×3×3 k-mesh, 6 steps): 4.8 min on 16 vCPUs (Intel Xeon)"}, {"method": "r²SCANh", "program": "our DFT code", "values": {"volume": 42.52, "a": 13.405, "b": 7.949, "c": 9, "β": 117.52}, "minus_measured": {"volume": 1.68, "a": -0.189, "b": 0.017, "c": 0.275, "β": -2.22}, "volume_above_measured_percent": 4.1, "vCPU_hours": 0.98, "longest_run": "Our DFT code, r²SCANh relaxation (10 atoms, 3×3×3 k-mesh, 6 steps): 58 s on 16 vCPUs (AMD EPYC)"}]}, "without_a_value": [{"methods": ["HSE06 in VASP"], "why": "It gave no result. The structure did not settle into a minimum in HSE06."}, {"methods": ["SCAN in VASP"], "why": "Our set-up doesn't run it."}, {"methods": ["r²SCAN-L in VASP"], "why": "Our set-up doesn't run it."}, {"methods": ["OFR2 in VASP"], "why": "Our set-up doesn't run it."}], "notes_on_the_results": {"notes_on_several_methods": [{"methods": ["BLYP", "revPBE", "RPBE", "B3LYP"], "note": "Its relaxation moved far from the starting structure, so its bonding may differ from the real crystal's."}]}}